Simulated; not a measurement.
{"formula": "TiO2", "space_group": "I4_1/amd", "property": "formation and cohesive energy", "units": {"formation energy": "eV per atom", "cohesive energy": "eV per atom"}, "notes": ["A measured enthalpy of formation is usually for about 298 K, and from the elements in their standard states. It includes zero-point motion and the heat that the compound and its elements take up from 0 K, which a calculated formation energy leaves out.", "The measured volume is a single paper's, mostly at room temperature, and other papers' can differ from it by 1 or 2%.", "The starting structure is a measured one from the Crystallography Open Database, with 6 atoms in the primitive cell.", "A method without structure_from relaxed the crystal itself. Its time sums all of its runs on this crystal, with any search of magnetic orders. A method with structure_from starts from that ground state, whose runs its time leaves out, and so does one with relaxed_again_from, which then relaxes the crystal by its own method. Runs on elements and free atoms, which many crystals share, are mostly left out too. Machines differ, so like runs' times can differ severalfold. K-points are counted before symmetry."], "measured": [{"quantity": "enthalpy of formation", "value": -3.243, "conditions": "at room temperature, taken here to be of the form with space group I4_1/amd", "source": "quoted by Friedrich et al., arXiv:1811.08952, 2018"}, {"quantity": "cohesive energy", "value": 6.6, "conditions": "as an enthalpy, which we made from the first enthalpy of formation above and the elements' measured enthalpies of atomisation at 298 K", "source": "for the elements, Cox et al., CODATA Key Values for Thermodynamics, 1989", "remark": "Vibrations, and the free atoms' spin–orbit coupling, usually put such a value below the cohesive energy that is calculated without them, most of all with light or with heavy elements."}], "calculated": {"the local density approximation": [{"method": "LDA", "program": "our DFT code", "notes": ["Its PAW files were made for PBE, and in tests two programs' LDA formation energies typically differed by 0.01 eV per atom, and by 0.02 in oxides."], "values": {"formation energy": -3.4}, "minus_measured": {"formation energy": -0.157}, "volume_above_measured_percent": -3.0, "vCPU_hours": 0.02, "longest_run": "Our DFT code, LDA relaxation (6 atoms, 147 k-points, 7 steps): 4 s on 4 vCPUs (AMD EPYC)"}], "GGAs": [{"method": "BLYP", "program": "our DFT code", "values": {"formation energy": -3.192}, "minus_measured": {"formation energy": 0.051}, "volume_above_measured_percent": 5.3, "vCPU_hours": 0.02, "longest_run": "Our DFT code, BLYP relaxation (6 atoms, 147 k-points, 7 steps): 4 s on 4 vCPUs (AMD EPYC)"}, {"method": "PBE", "program": "our DFT code", "values": {"formation energy": -3.048}, "minus_measured": {"formation energy": 0.195}, "volume_above_measured_percent": 2.7, "vCPU_hours": 0.023, "longest_run": "Our DFT code, PBE relaxation (6 atoms, 147 k-points, 7 steps): 6 s on 4 vCPUs (AMD EPYC)"}, {"method": "PBEsol", "program": "our DFT code", "values": {"formation energy": -3.129}, "minus_measured": {"formation energy": 0.114}, "volume_above_measured_percent": -0.5, "vCPU_hours": 0.021, "longest_run": "Our DFT code, PBEsol relaxation (6 atoms, 147 k-points, 6 steps): 5 s on 4 vCPUs (AMD EPYC)"}, {"method": "revPBE", "program": "our DFT code", "values": {"formation energy": -2.891}, "minus_measured": {"formation energy": 0.352}, "volume_above_measured_percent": 4.4, "vCPU_hours": 0.021, "longest_run": "Our DFT code, revPBE relaxation (6 atoms, 147 k-points, 7 steps): 5 s on 4 vCPUs (AMD EPYC)"}, {"method": "RPBE", "program": "our DFT code", "values": {"formation energy": -2.88}, "minus_measured": {"formation energy": 0.363}, "volume_above_measured_percent": 5.1, "vCPU_hours": 0.022, "longest_run": "Our DFT code, RPBE relaxation (6 atoms, 147 k-points, 7 steps): 5 s on 4 vCPUs (AMD EPYC)"}], "GGAs with dispersion forces": [{"method": "BEEF-vdW", "program": "VASP 6.6.1", "values": {"formation energy": -3.045}, "minus_measured": {"formation energy": 0.198}, "volume_above_measured_percent": 3.5}, {"method": "optB86b-vdW", "program": "VASP 6.6.1", "values": {"formation energy": -3.233}, "minus_measured": {"formation energy": 0.01}, "volume_above_measured_percent": 0.7}, {"method": "optB88-vdW", "program": "VASP 6.6.1", "values": {"formation energy": -3.324}, "minus_measured": {"formation energy": -0.081}, "volume_above_measured_percent": 1.5}, {"method": "PBE+D3", "program": "our DFT code", "values": {"formation energy": -3.056}, "minus_measured": {"formation energy": 0.187}, "volume_above_measured_percent": 0.7, "vCPU_hours": 0.021, "longest_run": "Our DFT code, PBE+D3 relaxation (6 atoms, 147 k-points, 6 steps): 6 s on 4 vCPUs (AMD EPYC)"}, {"method": "rev-vdW-DF2", "program": "VASP 6.6.1", "values": {"formation energy": -3.222}, "minus_measured": {"formation energy": 0.021}, "volume_above_measured_percent": 1.0}, {"method": "revPBE+D3", "program": "our DFT code", "values": {"formation energy": -2.919}, "minus_measured": {"formation energy": 0.324}, "volume_above_measured_percent": 0.4, "vCPU_hours": 0.024, "longest_run": "Our DFT code, revPBE+D3 relaxation (6 atoms, 147 k-points, 5 steps): 5 s on 4 vCPUs (AMD EPYC)"}, {"method": "rVV10", "program": "VASP 6.6.1", "values": {"formation energy": -3.247}, "minus_measured": {"formation energy": -0.004}, "volume_above_measured_percent": 3.4}, {"method": "vdW-DF-cx", "program": "VASP 6.6.1", "values": {"formation energy": -3.173}, "minus_measured": {"formation energy": 0.07}, "volume_above_measured_percent": -0.1}, {"method": "vdW-DF2", "program": "VASP 6.6.1", "values": {"formation energy": -3.371}, "minus_measured": {"formation energy": -0.128}, "volume_above_measured_percent": 6.6}, {"method": "vdW-DF3-opt2", "program": "VASP 6.6.1", "values": {"formation energy": -3.258}, "minus_measured": {"formation energy": -0.015}, "volume_above_measured_percent": 0.6}], "meta-GGAs": [{"method": "LAK", "program": "VASP 6.6.1", "notes": ["Its formation energy is from ω-Ti (space group P6/mmm, ferrimagnetic in LAK, unlike the real metal; LAK puts this form 16 meV per atom lower than hcp Ti) and O₂ molecules."], "values": {"formation energy": -3.367}, "minus_measured": {"formation energy": -0.124}, "volume_above_measured_percent": 2.3}, {"method": "MS2", "program": "VASP 6.6.1", "values": {"formation energy": -3.189}, "minus_measured": {"formation energy": 0.054}, "volume_above_measured_percent": 0.5}, {"method": "revTPSS", "program": "VASP 6.6.1", "notes": ["In our tests this functional took one or more elements, which it isn't run on, to energies that seem too low by over 0.1 eV per atom. A compound could do the same."], "values": {"formation energy": -3.07}, "minus_measured": {"formation energy": 0.173}, "volume_above_measured_percent": 1.4}, {"method": "r²SCAN", "program": "our DFT code", "notes": ["Its formation energy is from ω-Ti (space group P6/mmm, lower in r²SCAN than its usual form) and O₂ molecules."], "values": {"formation energy": -3.326, "cohesive energy": 6.78}, "minus_measured": {"formation energy": -0.083, "cohesive energy": 0.18}, "volume_above_measured_percent": 0.3, "vCPU_hours": 0.027, "longest_run": "Our DFT code, r²SCAN single point (6 atoms, 576 k-points): 6 s on 4 vCPUs (Intel Xeon)"}, {"method": "r²SCAN+D3", "program": "our DFT code", "values": {"formation energy": -3.335}, "minus_measured": {"formation energy": -0.092}, "volume_above_measured_percent": -0.5, "vCPU_hours": 0.027, "longest_run": "Our DFT code, r²SCAN+D3 relaxation (6 atoms, 147 k-points, 5 steps): 6 s on 4 vCPUs (AMD EPYC)"}, {"method": "r²SCAN+D4", "program": "our DFT code", "values": {"formation energy": -3.379}, "minus_measured": {"formation energy": -0.136}, "volume_above_measured_percent": -0.4, "vCPU_hours": 0.022, "longest_run": "Our DFT code, r²SCAN+D4 relaxation (6 atoms, 147 k-points, 6 steps): 5 s on 4 vCPUs (AMD EPYC)"}, {"method": "r²SCAN+rVV10", "program": "our DFT code", "notes": ["Its formation energy is from ω-Ti (space group P6/mmm, lower in r²SCAN+rVV10 than its usual form) and O₂ molecules."], "values": {"formation energy": -3.373, "cohesive energy": 6.91}, "minus_measured": {"formation energy": -0.13, "cohesive energy": 0.31}, "volume_above_measured_percent": -0.4, "vCPU_hours": 0.022, "longest_run": "Our DFT code, r²SCAN+rVV10 relaxation (6 atoms, 147 k-points, 6 steps): 5 s on 4 vCPUs (AMD EPYC)"}, {"method": "SCAN", "program": "VASP 6.6.1", "notes": ["Its formation energy is from ω-Ti (space group P6/mmm, ferrimagnetic in SCAN, unlike the real metal; SCAN puts this form 27 meV per atom lower than hcp Ti) and O₂ molecules."], "values": {"formation energy": -3.378}, "minus_measured": {"formation energy": -0.135}, "volume_above_measured_percent": -0.3}], "hybrid functionals": [{"method": "HSE06", "program": "our DFT code", "values": {"formation energy": -3.211}, "minus_measured": {"formation energy": 0.032}, "volume_above_measured_percent": -0.6, "vCPU_hours": 0.22, "longest_run": "Our DFT code, HSE06 single point with band energies (6 atoms, 147 k-points, bands at 2 k-points): 23 s on 16 vCPUs (AMD EPYC)", "notes_on_the_results": {"notes": ["Its formation energy is from ω-Ti (space group P6/mmm, ferrimagnetic in the lowest state that our search found in HSE06, unlike the real metal; HSE06 puts this form 38 meV per atom lower than hcp Ti) and O₂ molecules."]}}, {"method": "HSE06+D3", "program": "our DFT code", "values": {"formation energy": -3.193}, "minus_measured": {"formation energy": 0.05}, "volume_above_measured_percent": -2.5, "vCPU_hours": 0.13, "longest_run": "Our DFT code, HSE06 single point with band energies (6 atoms, 147 k-points, bands at 3 k-points): 12 s on 16 vCPUs (AMD EPYC)", "notes_on_the_results": {"notes": ["Its formation energy is from ω-Ti (space group P6/mmm, ferrimagnetic in the lowest state that our search found in HSE06+D3, unlike the real metal; HSE06+D3 puts this form 37 meV per atom lower than hcp Ti) and O₂ molecules."]}}, {"method": "HSEsol", "program": "our DFT code", "values": {"formation energy": -3.3}, "minus_measured": {"formation energy": -0.057}, "volume_above_measured_percent": -2.6, "vCPU_hours": 0.51, "longest_run": "Our DFT code, HSEsol relaxation (6 atoms, 75 k-points, 5 steps): 93 s on 16 vCPUs (AMD EPYC)", "notes_on_the_results": {"notes": ["Its formation energy is from ω-Ti (space group P6/mmm, ferrimagnetic in the lowest state that our search found in HSEsol, unlike the real metal; HSEsol puts this form 27 meV per atom lower than hcp Ti) and O₂ molecules."]}}, {"method": "r²SCAN0", "program": "our DFT code", "values": {"formation energy": -3.394}, "minus_measured": {"formation energy": -0.151}, "volume_above_measured_percent": -1.7, "vCPU_hours": 0.25, "longest_run": "Our DFT code, r²SCAN0 relaxation (6 atoms, 75 k-points, 6 steps): 36 s on 16 vCPUs (Intel Xeon)", "notes_on_the_results": {"notes": ["Its formation energy is from ω-Ti (space group P6/mmm, ferrimagnetic in the lowest state that our search found in r²SCAN0, unlike the real metal; r²SCAN0 puts this form 99 meV per atom lower than hcp Ti) and O₂ molecules."]}}]}, "without_a_value": [{"methods": ["AM05 in VASP"], "why": "It ran, and gave no value of this that we count. Its report says: Elemental O couldn't be calculated in AM05, so there is no formation energy."}, {"methods": ["r²SCAN-L in VASP"], "why": "Our set-up doesn't run it."}, {"methods": ["OFR2 in VASP"], "why": "Our set-up doesn't run it."}]}